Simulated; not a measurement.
{"formula": "SmRh2", "space_group": "Fd-3m", "property": "cell", "units": {"volume": "Å³ per atom", "a": "Å"}, "notes": ["The measured volume is a single paper's, mostly at room temperature, and other papers' can differ from it by 1 or 2%.", "A calculated cell leaves out zero-point and thermal expansion, unless its method names them.", "The starting structure is a measured one from the Crystallography Open Database, with 6 atoms in the primitive cell.", "Our PAW files hold the 4f electrons of Sm in the core, as those of a trivalent ion, so its 4f moments and levels are left out unless a method treats that shell by name.", "A method without structure_from relaxed the crystal itself. Its time sums all of its runs on this crystal, with any search of magnetic orders. A method with structure_from starts from that ground state, whose runs its time leaves out, and so does one with relaxed_again_from, which then relaxes the crystal by its own method. Runs on elements and free atoms, which many crystals share, are mostly left out too. Machines differ, so like runs' times can differ severalfold. K-points are counted before symmetry."], "measured": [{"quantity": "volume", "value": 17.86, "conditions": "at an unlisted temperature", "source": "Zeitschrift für Metallkunde 64, 197, 1973; COD 1538084"}, {"quantity": "a", "value": 7.54, "conditions": "at an unlisted temperature", "source": "Zeitschrift für Metallkunde 64, 197, 1973; COD 1538084"}], "calculated": {"learned potentials": [{"method": "MACE-MPA-0 (a learned potential that was trained on PBE), at its own relaxed structure and not DFT's", "program": "UPET 0.3.1; MACE 0.3.16; ASE 3.30", "calculation": "a look by learned potentials", "values": {"volume": 18.65}, "minus_measured": {"volume": 0.79}, "vCPU_hours": 0.16, "longest_run": "The learned potentials MACE-MPA-0, PET-MAD, PET-OMat and PET-OMATPES, relaxation in each (1 atom): 22 s on 4 vCPUs (AMD EPYC)", "time_is_shared_with": ["PET-OMat"]}, {"method": "PET-OMat (a learned potential that was trained on PBE), at its own relaxed structure and not DFT's", "program": "UPET 0.3.1; MACE 0.3.16; ASE 3.30", "calculation": "a look by learned potentials", "values": {"volume": 18.36}, "minus_measured": {"volume": 0.5}, "vCPU_hours": 0.16, "longest_run": "The learned potentials MACE-MPA-0, PET-MAD, PET-OMat and PET-OMATPES, relaxation in each (1 atom): 22 s on 4 vCPUs (AMD EPYC)", "time_is_shared_with": ["MACE-MPA-0"]}], "the local density approximation": [{"method": "LDA", "program": "our DFT code", "values": {"volume": 17.12, "a": 7.434}, "minus_measured": {"volume": -0.74, "a": -0.106}, "volume_above_measured_percent": -4.1, "vCPU_hours": 0.043, "longest_run": "Our DFT code, LDA relaxation (6 atoms, 7×7×7 k-mesh, 5 steps): 8 s on 4 vCPUs (AMD EPYC)"}], "GGAs": [{"method": "AM05", "program": "VASP 6.6.1", "values": {"volume": 17.51, "a": 7.49}, "minus_measured": {"volume": -0.35, "a": -0.05}, "volume_above_measured_percent": -2.0}, {"method": "BLYP", "program": "our DFT code", "values": {"volume": 19.31, "a": 7.739}, "minus_measured": {"volume": 1.45, "a": 0.199}, "volume_above_measured_percent": 8.1, "vCPU_hours": 0.048, "longest_run": "Our DFT code, BLYP relaxation (6 atoms, 7×7×7 k-mesh, 7 steps): 12 s on 4 vCPUs (AMD EPYC)"}, {"method": "PBE", "program": "VASP 6.6.1", "values": {"volume": 18.37, "a": 7.611}, "minus_measured": {"volume": 0.51, "a": 0.071}, "volume_above_measured_percent": 2.8}, {"method": "PBE", "program": "our DFT code", "values": {"volume": 18.37, "a": 7.611}, "minus_measured": {"volume": 0.51, "a": 0.071}, "volume_above_measured_percent": 2.8, "vCPU_hours": 0.044, "longest_run": "Our DFT code, PBE relaxation (6 atoms, 7×7×7 k-mesh, 5 steps): 9 s on 4 vCPUs (AMD EPYC)"}, {"method": "PBEsol", "program": "our DFT code", "values": {"volume": 17.57, "a": 7.498}, "minus_measured": {"volume": -0.29, "a": -0.042}, "volume_above_measured_percent": -1.7, "vCPU_hours": 0.038, "longest_run": "Our DFT code, PBEsol relaxation (6 atoms, 7×7×7 k-mesh, 5 steps): 6 s on 4 vCPUs (AMD EPYC)"}, {"method": "PBEsol", "program": "VASP 6.6.1", "values": {"volume": 17.56, "a": 7.497}, "minus_measured": {"volume": -0.3, "a": -0.043}, "volume_above_measured_percent": -1.7}, {"method": "revPBE", "program": "our DFT code", "values": {"volume": 18.68, "a": 7.653}, "minus_measured": {"volume": 0.82, "a": 0.113}, "volume_above_measured_percent": 4.6, "vCPU_hours": 0.044, "longest_run": "Our DFT code, revPBE relaxation (6 atoms, 7×7×7 k-mesh, 5 steps): 8 s on 4 vCPUs (AMD EPYC)"}, {"method": "RPBE", "program": "our DFT code", "values": {"volume": 18.8, "a": 7.67}, "minus_measured": {"volume": 0.94, "a": 0.13}, "volume_above_measured_percent": 5.3, "vCPU_hours": 0.046, "longest_run": "Our DFT code, RPBE relaxation (6 atoms, 7×7×7 k-mesh, 5 steps): 8 s on 4 vCPUs (AMD EPYC)"}], "GGAs with dispersion forces": [{"method": "BEEF-vdW", "program": "VASP 6.6.1", "values": {"volume": 18.66, "a": 7.651}, "minus_measured": {"volume": 0.8, "a": 0.111}, "volume_above_measured_percent": 4.5}, {"method": "optB86b-vdW", "program": "VASP 6.6.1", "values": {"volume": 17.91, "a": 7.547}, "minus_measured": {"volume": 0.05, "a": 0.007}, "volume_above_measured_percent": 0.3}, {"method": "optB88-vdW", "program": "VASP 6.6.1", "values": {"volume": 18.26, "a": 7.596}, "minus_measured": {"volume": 0.4, "a": 0.056}, "volume_above_measured_percent": 2.2}, {"method": "PBE+D3", "program": "our DFT code", "values": {"volume": 17.76, "a": 7.526}, "minus_measured": {"volume": -0.1, "a": -0.014}, "volume_above_measured_percent": -0.6, "vCPU_hours": 0.044, "longest_run": "Our DFT code, PBE+D3 relaxation (6 atoms, 7×7×7 k-mesh, 5 steps): 9 s on 4 vCPUs (AMD EPYC)"}, {"method": "rev-vdW-DF2", "program": "VASP 6.6.1", "values": {"volume": 17.96, "a": 7.554}, "minus_measured": {"volume": 0.1, "a": 0.014}, "volume_above_measured_percent": 0.6}, {"method": "revPBE+D3", "program": "our DFT code", "values": {"volume": 17.54, "a": 7.495}, "minus_measured": {"volume": -0.32, "a": -0.045}, "volume_above_measured_percent": -1.8, "vCPU_hours": 0.047, "longest_run": "Our DFT code, revPBE+D3 relaxation (6 atoms, 7×7×7 k-mesh, 5 steps): 9 s on 4 vCPUs (AMD EPYC)"}, {"method": "rVV10", "program": "VASP 6.6.1", "values": {"volume": 18.84, "a": 7.675}, "minus_measured": {"volume": 0.98, "a": 0.135}, "volume_above_measured_percent": 5.5}, {"method": "vdW-DF-cx", "program": "VASP 6.6.1", "values": {"volume": 17.64, "a": 7.509}, "minus_measured": {"volume": -0.22, "a": -0.031}, "volume_above_measured_percent": -1.2}, {"method": "vdW-DF2", "program": "VASP 6.6.1", "values": {"volume": 19.93, "a": 7.821}, "minus_measured": {"volume": 2.07, "a": 0.281}, "volume_above_measured_percent": 11.6}, {"method": "vdW-DF3-opt2", "program": "VASP 6.6.1", "values": {"volume": 17.89, "a": 7.544}, "minus_measured": {"volume": 0.03, "a": 0.004}, "volume_above_measured_percent": 0.2}], "meta-GGAs": [{"method": "LAK", "program": "VASP 6.6.1", "values": {"volume": 18.98, "a": 7.695}, "minus_measured": {"volume": 1.12, "a": 0.155}, "volume_above_measured_percent": 6.3}, {"method": "MS2", "program": "VASP 6.6.1", "values": {"volume": 17.6, "a": 7.503}, "minus_measured": {"volume": -0.26, "a": -0.037}, "volume_above_measured_percent": -1.5}, {"method": "OFR2", "program": "VASP 6.6.1", "values": {"volume": 17.68, "a": 7.514}, "minus_measured": {"volume": -0.18, "a": -0.026}, "volume_above_measured_percent": -1.0}, {"method": "revTPSS", "program": "VASP 6.6.1", "values": {"volume": 17.66, "a": 7.512}, "minus_measured": {"volume": -0.2, "a": -0.028}, "volume_above_measured_percent": -1.1}, {"method": "r²SCAN", "program": "our DFT code", "values": {"volume": 17.96, "a": 7.554}, "minus_measured": {"volume": 0.1, "a": 0.014}, "volume_above_measured_percent": 0.6, "vCPU_hours": 0.058, "longest_run": "Our DFT code, r²SCAN single point with band energies (6 atoms, 432 k-points, bands at 72 k-points): 10 s on 4 vCPUs (AMD EPYC)"}, {"method": "r²SCAN", "program": "VASP 6.6.1", "values": {"volume": 17.98, "a": 7.557}, "minus_measured": {"volume": 0.12, "a": 0.017}, "volume_above_measured_percent": 0.7}, {"method": "r²SCAN+D3", "program": "our DFT code", "values": {"volume": 17.69, "a": 7.516}, "minus_measured": {"volume": -0.17, "a": -0.024}, "volume_above_measured_percent": -1.0, "vCPU_hours": 0.063, "longest_run": "Our DFT code, r²SCAN+D3 single point with band energies (6 atoms, 432 k-points, bands at 83 k-points): 12 s on 4 vCPUs (AMD EPYC)"}, {"method": "r²SCAN+D4", "program": "our DFT code", "values": {"volume": 17.78, "a": 7.529}, "minus_measured": {"volume": -0.08, "a": -0.011}, "volume_above_measured_percent": -0.4, "vCPU_hours": 0.052, "longest_run": "Our DFT code, r²SCAN+D4 relaxation (6 atoms, 7×7×7 k-mesh, 5 steps): 7 s on 4 vCPUs (AMD EPYC)"}, {"method": "r²SCAN+rVV10", "program": "our DFT code", "values": {"volume": 17.74, "a": 7.523}, "minus_measured": {"volume": -0.12, "a": -0.017}, "volume_above_measured_percent": -0.7, "vCPU_hours": 0.061, "longest_run": "Our DFT code, r²SCAN+rVV10 single point with band energies (6 atoms, 432 k-points, bands at 83 k-points): 13 s on 4 vCPUs (AMD EPYC)"}, {"method": "r²SCAN-L", "program": "VASP 6.6.1", "values": {"volume": 18.33, "a": 7.606}, "minus_measured": {"volume": 0.47, "a": 0.066}, "volume_above_measured_percent": 2.6}, {"method": "SCAN", "program": "VASP 6.6.1", "values": {"volume": 17.69, "a": 7.516}, "minus_measured": {"volume": -0.17, "a": -0.024}, "volume_above_measured_percent": -1.0}], "hybrid functionals": [{"method": "B3LYP", "program": "our DFT code", "values": {"volume": 18.63, "a": 7.647}, "minus_measured": {"volume": 0.77, "a": 0.107}, "volume_above_measured_percent": 4.3, "vCPU_hours": 8.4, "longest_run": "Our DFT code, B3LYP relaxation (6 atoms, 5×5×5 k-mesh, spin-polarised, 5 steps): 6.6 min on 16 vCPUs (AMD EPYC)"}, {"method": "HSE06", "program": "our DFT code", "values": {"volume": 17.78, "a": 7.528}, "minus_measured": {"volume": -0.08, "a": -0.012}, "volume_above_measured_percent": -0.5, "vCPU_hours": 0.9, "longest_run": "Our DFT code, HSE06 relaxation (6 atoms, 5×5×5 k-mesh, 4 steps): 69 s on 16 vCPUs (AMD EPYC)"}, {"method": "HSE06+D3", "program": "our DFT code", "values": {"volume": 16.97, "a": 7.412}, "minus_measured": {"volume": -0.89, "a": -0.128}, "volume_above_measured_percent": -5.0, "vCPU_hours": 1.2, "longest_run": "Our DFT code, HSE06+D3 relaxation (6 atoms, 5×5×5 k-mesh, 5 steps): 2.0 min on 16 vCPUs (AMD EPYC)"}, {"method": "HSEsol", "program": "our DFT code", "values": {"volume": 17.28, "a": 7.458}, "minus_measured": {"volume": -0.58, "a": -0.082}, "volume_above_measured_percent": -3.2, "vCPU_hours": 1.0, "longest_run": "Our DFT code, HSEsol relaxation (6 atoms, 5×5×5 k-mesh, 5 steps): 1.7 min on 16 vCPUs (AMD EPYC)"}, {"method": "PBE0", "program": "our DFT code", "values": {"volume": 17.8, "a": 7.531}, "minus_measured": {"volume": -0.06, "a": -0.009}, "volume_above_measured_percent": -0.4, "vCPU_hours": 1.5, "longest_run": "Our DFT code, PBE0 relaxation (6 atoms, 5×5×5 k-mesh, 4 steps): 2.5 min on 16 vCPUs (AMD EPYC)"}, {"method": "r²SCAN0", "program": "our DFT code", "values": {"volume": 17.58, "a": 7.5}, "minus_measured": {"volume": -0.28, "a": -0.04}, "volume_above_measured_percent": -1.6, "vCPU_hours": 1.4, "longest_run": "Our DFT code, r²SCAN0 relaxation (6 atoms, 5×5×5 k-mesh, 5 steps): 1.9 min on 16 vCPUs (Intel Xeon)"}, {"method": "r²SCANh", "program": "our DFT code", "values": {"volume": 17.8, "a": 7.532}, "minus_measured": {"volume": -0.06, "a": -0.008}, "volume_above_measured_percent": -0.3, "vCPU_hours": 0.98, "longest_run": "Our DFT code, r²SCANh relaxation (6 atoms, 5×5×5 k-mesh, 4 steps): 84 s on 16 vCPUs (AMD EPYC)"}]}, "without_a_value": [{"methods": ["HSE06 in VASP"], "why": "Our set-up doesn't run it."}, {"methods": ["r²SCAN in ABINIT"], "why": "Our set-up doesn't run it."}]}